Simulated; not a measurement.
{"formula": "CuTe", "space_group": "Pmmn", "property": "cell", "units": {"volume": "Å³ per atom", "a": "Å", "b": "Å", "c": "Å"}, "notes": ["The measured volume is a single paper's, mostly at room temperature, and other papers' can differ from it by 1 or 2%.", "A calculated cell leaves out zero-point and thermal expansion, unless its method names them.", "The starting structure is a measured one from the Crystallography Open Database, with 4 atoms in the primitive cell.", "A method without structure_from relaxed the crystal itself. Its time sums all of its runs on this crystal, with any search of magnetic orders. A method with structure_from starts from that ground state, whose runs its time leaves out, and so does one with relaxed_again_from, which then relaxes the crystal by its own method. Runs on elements and free atoms, which many crystals share, are mostly left out too. Machines differ, so like runs' times can differ severalfold. K-points are counted before symmetry."], "caution": "Some of these results are doubtful; see the notes after them.", "measured": [{"quantity": "volume", "value": 22.45, "conditions": "at an unlisted temperature", "source": "Pertlik, Mineralogy and Petrology 71, 149, 2001; COD 1526237"}, {"quantity": "a", "value": 3.155, "conditions": "at an unlisted temperature", "source": "Pertlik, Mineralogy and Petrology 71, 149, 2001; COD 1526237"}, {"quantity": "b", "value": 4.092, "conditions": "at an unlisted temperature", "source": "Pertlik, Mineralogy and Petrology 71, 149, 2001; COD 1526237"}, {"quantity": "c", "value": 6.956, "conditions": "at an unlisted temperature", "source": "Pertlik, Mineralogy and Petrology 71, 149, 2001; COD 1526237"}], "calculated": {"the local density approximation": [{"method": "LDA", "program": "our DFT code", "values": {"volume": 21.17, "a": 3.179, "b": 3.886, "c": 6.857}, "minus_measured": {"volume": -1.28, "a": 0.024, "b": -0.206, "c": -0.099}, "volume_above_measured_percent": -5.7, "vCPU_hours": 0.084, "longest_run": "Our DFT code, LDA single point (4 atoms, 378 k-points, spin-polarised, light settings): 10 s on 4 vCPUs (Intel Xeon)"}], "GGAs": [{"method": "AM05", "program": "VASP 6.6.1", "values": {"volume": 23.83, "a": 3.19, "b": 3.944, "c": 7.577}, "minus_measured": {"volume": 1.38, "a": 0.035, "b": -0.148, "c": 0.621}, "volume_above_measured_percent": 6.2}, {"method": "BLYP", "program": "our DFT code", "caution": "Some of these results are doubtful; see the notes after them.", "values": {"volume": 52.09}, "minus_measured": {"volume": 29.64}, "volume_above_measured_percent": 132.0, "vCPU_hours": 0.28, "longest_run": "Our DFT code, BLYP relaxation, unconverged (4 atoms, 392 k-points, 30 steps): 59 s on 4 vCPUs (AMD EPYC)", "notes_on_the_results": {"notes": ["Its relaxed structure has space group P4/nmm, to within 0.1 Å."]}}, {"method": "PBE", "program": "our DFT code", "values": {"volume": 25.52, "a": 3.268, "b": 4.016, "c": 7.776}, "minus_measured": {"volume": 3.07, "a": 0.113, "b": -0.076, "c": 0.82}, "volume_above_measured_percent": 13.7, "vCPU_hours": 0.14, "longest_run": "Our DFT code, PBE single point with band energies (4 atoms, 432 k-points, bands at 366 k-points): 25 s on 4 vCPUs (AMD EPYC)"}, {"method": "PBEsol", "program": "our DFT code", "values": {"volume": 22.01, "a": 3.183, "b": 3.949, "c": 7.005}, "minus_measured": {"volume": -0.44, "a": 0.028, "b": -0.143, "c": 0.049}, "volume_above_measured_percent": -1.9, "vCPU_hours": 0.077, "longest_run": "Our DFT code, PBEsol relaxation (4 atoms, 392 k-points, 9 steps): 10 s on 4 vCPUs (AMD EPYC)"}, {"method": "revPBE", "program": "our DFT code", "caution": "Some of these results are doubtful; see the notes after them.", "values": {"volume": 34.98, "a": 3.289, "b": 4.077, "c": 10.433}, "minus_measured": {"volume": 12.53, "a": 0.134, "b": -0.015, "c": 3.477}, "volume_above_measured_percent": 55.8, "vCPU_hours": 0.13, "longest_run": "Our DFT code, revPBE relaxation (4 atoms, 392 k-points, 18 steps): 26 s on 4 vCPUs (AMD EPYC)", "notes_on_the_results": {"notes": ["Its relaxation moved far from the starting structure, so its bonding may differ from the real crystal's."]}}, {"method": "RPBE", "program": "our DFT code", "caution": "Some of these results are doubtful; see the notes after them.", "values": {"volume": 32.11, "a": 3.294, "b": 4.097, "c": 9.518}, "minus_measured": {"volume": 9.66, "a": 0.139, "b": 0.005, "c": 2.562}, "volume_above_measured_percent": 43.0, "vCPU_hours": 0.24, "longest_run": "Our DFT code, RPBE relaxation (4 atoms, 1,650 k-points, 7 steps): 41 s on 16 vCPUs (Intel Xeon)", "notes_on_the_results": {"notes": ["Its relaxation moved far from the starting structure, so its bonding may differ from the real crystal's."]}}], "GGAs with dispersion forces": [{"method": "BEEF-vdW", "program": "VASP 6.6.1", "values": {"volume": 24.6, "a": 3.269, "b": 4.074, "c": 7.389}, "minus_measured": {"volume": 2.15, "a": 0.114, "b": -0.018, "c": 0.433}, "volume_above_measured_percent": 9.6}, {"method": "optB86b-vdW", "program": "VASP 6.6.1", "values": {"volume": 22.61, "a": 3.208, "b": 3.993, "c": 7.059}, "minus_measured": {"volume": 0.16, "a": 0.053, "b": -0.099, "c": 0.103}, "volume_above_measured_percent": 0.7}, {"method": "optB88-vdW", "program": "VASP 6.6.1", "values": {"volume": 23.46, "a": 3.252, "b": 4.015, "c": 7.187}, "minus_measured": {"volume": 1.01, "a": 0.097, "b": -0.077, "c": 0.231}, "volume_above_measured_percent": 4.5}, {"method": "PBE+D3", "program": "our DFT code", "values": {"volume": 21.31, "a": 3.15, "b": 3.979, "c": 6.802}, "minus_measured": {"volume": -1.14, "a": -0.005, "b": -0.113, "c": -0.154}, "volume_above_measured_percent": -5.1, "vCPU_hours": 0.1, "longest_run": "Our DFT code, PBE+D3 relaxation (4 atoms, 392 k-points, 10 steps): 20 s on 4 vCPUs (Intel Xeon)"}, {"method": "rev-vdW-DF2", "program": "VASP 6.6.1", "values": {"volume": 22.7, "a": 3.215, "b": 4, "c": 7.06}, "minus_measured": {"volume": 0.25, "a": 0.06, "b": -0.092, "c": 0.104}, "volume_above_measured_percent": 1.1}, {"method": "revPBE+D3", "program": "our DFT code", "values": {"volume": 20.3, "a": 3.087, "b": 3.968, "c": 6.629}, "minus_measured": {"volume": -2.15, "a": -0.068, "b": -0.124, "c": -0.327}, "volume_above_measured_percent": -9.6, "vCPU_hours": 0.09, "longest_run": "Our DFT code, revPBE+D3 relaxation (4 atoms, 392 k-points, 9 steps): 9 s on 4 vCPUs (AMD EPYC)"}, {"method": "rVV10", "program": "VASP 6.6.1", "values": {"volume": 23.75, "a": 3.294, "b": 4.047, "c": 7.128}, "minus_measured": {"volume": 1.3, "a": 0.139, "b": -0.045, "c": 0.172}, "volume_above_measured_percent": 5.8}, {"method": "vdW-DF-cx", "program": "VASP 6.6.1", "values": {"volume": 21.95, "a": 3.176, "b": 3.974, "c": 6.954}, "minus_measured": {"volume": -0.5, "a": 0.021, "b": -0.118, "c": -0.002}, "volume_above_measured_percent": -2.2}, {"method": "vdW-DF2", "program": "VASP 6.6.1", "values": {"volume": 27.12, "a": 3.519, "b": 4.138, "c": 7.45}, "minus_measured": {"volume": 4.67, "a": 0.364, "b": 0.046, "c": 0.494}, "volume_above_measured_percent": 20.8}, {"method": "vdW-DF3-opt2", "program": "VASP 6.6.1", "values": {"volume": 22.51, "a": 3.209, "b": 3.992, "c": 7.03}, "minus_measured": {"volume": 0.06, "a": 0.054, "b": -0.1, "c": 0.074}, "volume_above_measured_percent": 0.3}], "meta-GGAs": [{"method": "LAK", "program": "VASP 6.6.1", "values": {"volume": 25.52, "a": 3.368, "b": 4.093, "c": 7.407}, "minus_measured": {"volume": 3.07, "a": 0.213, "b": 0.001, "c": 0.451}, "volume_above_measured_percent": 13.7}, {"method": "MS2", "program": "VASP 6.6.1", "values": {"volume": 22.67, "a": 3.182, "b": 3.933, "c": 7.245}, "minus_measured": {"volume": 0.22, "a": 0.027, "b": -0.159, "c": 0.289}, "volume_above_measured_percent": 1.0}, {"method": "OFR2", "program": "VASP 6.6.1", "values": {"volume": 23.0, "a": 3.304, "b": 3.925, "c": 7.093}, "minus_measured": {"volume": 0.55, "a": 0.149, "b": -0.167, "c": 0.137}, "volume_above_measured_percent": 2.4}, {"method": "revTPSS", "program": "VASP 6.6.1", "values": {"volume": 22.26, "a": 3.168, "b": 3.937, "c": 7.137}, "minus_measured": {"volume": -0.19, "a": 0.013, "b": -0.155, "c": 0.181}, "volume_above_measured_percent": -0.9}, {"method": "r²SCAN", "program": "our DFT code", "values": {"volume": 24.15, "a": 3.315, "b": 3.963, "c": 7.353}, "minus_measured": {"volume": 1.7, "a": 0.16, "b": -0.129, "c": 0.397}, "volume_above_measured_percent": 7.6, "vCPU_hours": 0.13, "longest_run": "Our DFT code, r²SCAN single point with density of states (4 atoms, 1,536 k-points): 16 s on 4 vCPUs (AMD EPYC)"}, {"method": "r²SCAN", "program": "VASP 6.6.1", "values": {"volume": 24.04, "a": 3.274, "b": 3.984, "c": 7.372}, "minus_measured": {"volume": 1.59, "a": 0.119, "b": -0.108, "c": 0.416}, "volume_above_measured_percent": 7.1}, {"method": "r²SCAN+D3", "program": "our DFT code", "values": {"volume": 22.38, "a": 3.215, "b": 3.974, "c": 7.006}, "minus_measured": {"volume": -0.07, "a": 0.06, "b": -0.118, "c": 0.05}, "volume_above_measured_percent": -0.3, "vCPU_hours": 0.11, "longest_run": "Our DFT code, r²SCAN+D3 single point (4 atoms, 108 k-points, spin-polarised): 12 s on 4 vCPUs (Intel Xeon)"}, {"method": "r²SCAN+D4", "program": "our DFT code", "values": {"volume": 22.84, "a": 3.241, "b": 3.976, "c": 7.089}, "minus_measured": {"volume": 0.39, "a": 0.086, "b": -0.116, "c": 0.133}, "volume_above_measured_percent": 1.7, "vCPU_hours": 0.16, "longest_run": "Our DFT code, r²SCAN+D4 relaxation (4 atoms, 2,310 k-points, 9 steps): 23 s on 16 vCPUs (AMD EPYC)"}, {"method": "r²SCAN+rVV10", "program": "our DFT code", "values": {"volume": 22.71, "a": 3.239, "b": 3.97, "c": 7.064}, "minus_measured": {"volume": 0.26, "a": 0.084, "b": -0.122, "c": 0.108}, "volume_above_measured_percent": 1.1, "vCPU_hours": 0.14, "longest_run": "Our DFT code, r²SCAN+rVV10 relaxation (4 atoms, 2,310 k-points, 9 steps): 41 s on 4 vCPUs (AMD EPYC 9R45)"}, {"method": "SCAN", "program": "VASP 6.6.1", "values": {"volume": 23.19, "a": 3.214, "b": 3.942, "c": 7.321}, "minus_measured": {"volume": 0.74, "a": 0.059, "b": -0.15, "c": 0.365}, "volume_above_measured_percent": 3.3}], "hybrid functionals": [{"method": "B3LYP", "program": "our DFT code", "caution": "Some of these results are doubtful; see the notes after them.", "values": {"volume": 37.04}, "minus_measured": {"volume": 14.59}, "volume_above_measured_percent": 65.0, "vCPU_hours": 12, "longest_run": "Our DFT code, B3LYP relaxation (4 atoms, 256 k-points, 21 steps): 22 min on 16 vCPUs (AMD EPYC)", "notes_on_the_results": {"notes": ["Its relaxation moved far from the starting structure, so its bonding may differ from the real crystal's."]}}, {"method": "HSE06+D3", "program": "our DFT code", "values": {"volume": 20.48, "a": 3.026, "b": 4.043, "c": 6.697}, "minus_measured": {"volume": -1.97, "a": -0.129, "b": -0.049, "c": -0.259}, "volume_above_measured_percent": -8.8, "vCPU_hours": 5.8, "longest_run": "Our DFT code, HSE06+D3 relaxation (4 atoms, 360 k-points, 7 steps): 8.5 min on 16 vCPUs (Intel Xeon)"}, {"method": "HSEsol", "program": "our DFT code", "values": {"volume": 22.19, "a": 3.057, "b": 4.076, "c": 7.124}, "minus_measured": {"volume": -0.26, "a": -0.098, "b": -0.016, "c": 0.168}, "volume_above_measured_percent": -1.2, "vCPU_hours": 4.4, "longest_run": "Our DFT code, HSEsol relaxation (4 atoms, 256 k-points, 11 steps): 6.3 min on 16 vCPUs (AMD EPYC)"}, {"method": "PBE0", "program": "our DFT code", "values": {"volume": 24.31, "a": 3.121, "b": 4.096, "c": 7.606}, "minus_measured": {"volume": 1.86, "a": -0.034, "b": 0.004, "c": 0.65}, "volume_above_measured_percent": 8.3, "vCPU_hours": 9.2, "longest_run": "Our DFT code, PBE0 relaxation (4 atoms, 256 k-points, 6 steps): 11 min on 16 vCPUs (Intel Xeon)"}, {"method": "r²SCAN0", "program": "our DFT code", "values": {"volume": 23.47, "a": 3.087, "b": 4.121, "c": 7.381}, "minus_measured": {"volume": 1.02, "a": -0.068, "b": 0.029, "c": 0.425}, "volume_above_measured_percent": 4.6, "vCPU_hours": 5.8, "longest_run": "Our DFT code, r²SCAN0 relaxation (4 atoms, 360 k-points, 8 steps): 6.4 min on 16 vCPUs (AMD EPYC)"}, {"method": "r²SCANh", "program": "our DFT code", "values": {"volume": 23.74, "a": 3.205, "b": 4.042, "c": 7.331}, "minus_measured": {"volume": 1.29, "a": 0.05, "b": -0.05, "c": 0.375}, "volume_above_measured_percent": 5.7, "vCPU_hours": 2.9, "longest_run": "Our DFT code, r²SCANh relaxation (4 atoms, 256 k-points, 8 steps): 4.5 min on 16 vCPUs (AMD EPYC)"}]}, "notes_on_the_results": {"notes_on_several_methods": [{"methods": ["BLYP", "revPBE", "RPBE", "B3LYP"], "note": "Its layers, chains or molecules are all but unbound in this functional, so its volume probably depends on where the relaxation stopped."}]}}